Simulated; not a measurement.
{"formula": "AuGa2", "space_group": "Fm-3m", "property": "cell", "units": {"volume": "Å³ per atom", "a": "Å"}, "notes": ["The measured volume is a single paper's, mostly at room temperature, and other papers' can differ from it by 1 or 2%.", "A calculated cell leaves out zero-point and thermal expansion, unless its method names them.", "The starting structure is a measured one from the Crystallography Open Database, with 3 atoms in the primitive cell.", "A method without structure_from relaxed the crystal itself. Its time sums all of its runs on this crystal, with any search of magnetic orders. A method with structure_from starts from that ground state, whose runs its time leaves out, and so does one with relaxed_again_from, which then relaxes the crystal by its own method. Runs on elements and free atoms, which many crystals share, are mostly left out too. Machines differ, so like runs' times can differ severalfold. K-points are counted before symmetry."], "measured": [{"quantity": "volume", "value": 18.57, "conditions": "at an unlisted temperature", "source": "Wyckoff, Crystal Structures, volume 1, 1963; COD 9009000"}, {"quantity": "a", "value": 6.063, "conditions": "at an unlisted temperature", "source": "Wyckoff, Crystal Structures, volume 1, 1963; COD 9009000"}], "calculated": {"the local density approximation": [{"method": "LDA", "program": "our DFT code", "values": {"volume": 18.19, "a": 6.021}, "minus_measured": {"volume": -0.38, "a": -0.042}, "volume_above_measured_percent": -2.1, "vCPU_hours": 0.034, "longest_run": "Our DFT code, LDA relaxation (3 atoms, 16×16×16 k-mesh, 5 steps): 10 s on 4 vCPUs (AMD EPYC)"}], "GGAs": [{"method": "AM05", "program": "VASP 6.6.1", "values": {"volume": 18.71, "a": 6.077}, "minus_measured": {"volume": 0.14, "a": 0.014}, "volume_above_measured_percent": 0.7}, {"method": "BLYP", "program": "our DFT code", "values": {"volume": 22.13, "a": 6.428}, "minus_measured": {"volume": 3.56, "a": 0.365}, "volume_above_measured_percent": 19.1, "vCPU_hours": 0.031, "longest_run": "Our DFT code, BLYP relaxation (3 atoms, 9×9×9 k-mesh, 6 steps): 5 s on 4 vCPUs (AMD EPYC)"}, {"method": "PBE", "program": "our DFT code", "values": {"volume": 19.96, "a": 6.21}, "minus_measured": {"volume": 1.39, "a": 0.147}, "volume_above_measured_percent": 7.4, "vCPU_hours": 0.034, "longest_run": "Our DFT code, PBE single point with band energies (3 atoms, 9×9×9 k-mesh, bands at 132 k-points): 6 s on 4 vCPUs (AMD EPYC)"}, {"method": "PBEsol", "program": "our DFT code", "values": {"volume": 18.77, "a": 6.084}, "minus_measured": {"volume": 0.2, "a": 0.021}, "volume_above_measured_percent": 1.0, "vCPU_hours": 0.034, "longest_run": "Our DFT code, PBEsol relaxation (3 atoms, 16×16×16 k-mesh, 5 steps): 6 s on 4 vCPUs (AMD EPYC)"}, {"method": "revPBE", "program": "our DFT code", "values": {"volume": 20.44, "a": 6.26}, "minus_measured": {"volume": 1.87, "a": 0.197}, "volume_above_measured_percent": 10.1, "vCPU_hours": 0.032, "longest_run": "Our DFT code, revPBE relaxation (3 atoms, 15×15×15 k-mesh, 5 steps): 6 s on 4 vCPUs (AMD EPYC)"}, {"method": "RPBE", "program": "our DFT code", "values": {"volume": 20.65, "a": 6.281}, "minus_measured": {"volume": 2.08, "a": 0.218}, "volume_above_measured_percent": 11.2, "vCPU_hours": 0.03, "longest_run": "Our DFT code, RPBE relaxation (3 atoms, 15×15×15 k-mesh, 5 steps): 6 s on 4 vCPUs (AMD EPYC)"}, {"method": "PBEsol, at 300 K with vibrations, on the crystal relaxed again in that", "program": "Our DFT code; the learned potential PET-OMAD; the learned potential PET-MAD; the learned potential PET-OMat", "relaxed_again_from": "r²SCAN", "calculation": "quasi-harmonic phonons", "notes": ["Learned potentials only chose its wavevectors and screened its stability."], "values": {"volume": 19.04}, "details": {"volume": "and 18.77 without them"}, "minus_measured": {"volume": 0.47}, "vCPU_hours": 0.7, "longest_run": "Our DFT code, PBEsol single point (12 atoms, 128 k-points): 39 s on 4 vCPUs (AMD EPYC)"}], "GGAs with dispersion forces": [{"method": "BEEF-vdW", "program": "VASP 6.6.1", "values": {"volume": 21.09, "a": 6.325}, "minus_measured": {"volume": 2.52, "a": 0.262}, "volume_above_measured_percent": 13.5}, {"method": "optB86b-vdW", "program": "VASP 6.6.1", "values": {"volume": 19.52, "a": 6.164}, "minus_measured": {"volume": 0.95, "a": 0.101}, "volume_above_measured_percent": 5.1}, {"method": "optB88-vdW", "program": "VASP 6.6.1", "values": {"volume": 20.22, "a": 6.237}, "minus_measured": {"volume": 1.65, "a": 0.174}, "volume_above_measured_percent": 8.8}, {"method": "PBE+D3", "program": "our DFT code", "values": {"volume": 19.07, "a": 6.117}, "minus_measured": {"volume": 0.5, "a": 0.054}, "volume_above_measured_percent": 2.7, "vCPU_hours": 0.038, "longest_run": "Our DFT code, PBE+D3 relaxation (3 atoms, 15×15×15 k-mesh, 5 steps): 7 s on 4 vCPUs (AMD EPYC)"}, {"method": "rev-vdW-DF2", "program": "VASP 6.6.1", "values": {"volume": 19.7, "a": 6.183}, "minus_measured": {"volume": 1.13, "a": 0.12}, "volume_above_measured_percent": 6.1}, {"method": "revPBE+D3", "program": "our DFT code", "values": {"volume": 18.74, "a": 6.081}, "minus_measured": {"volume": 0.17, "a": 0.018}, "volume_above_measured_percent": 0.9, "vCPU_hours": 0.031, "longest_run": "Our DFT code, revPBE+D3 relaxation (3 atoms, 16×16×16 k-mesh, 5 steps): 6 s on 4 vCPUs (AMD EPYC)"}, {"method": "rVV10", "program": "VASP 6.6.1", "values": {"volume": 20.9, "a": 6.307}, "minus_measured": {"volume": 2.33, "a": 0.244}, "volume_above_measured_percent": 12.5}, {"method": "vdW-DF-cx", "program": "VASP 6.6.1", "values": {"volume": 19.06, "a": 6.116}, "minus_measured": {"volume": 0.49, "a": 0.053}, "volume_above_measured_percent": 2.6}, {"method": "vdW-DF2", "program": "VASP 6.6.1", "values": {"volume": 24.25, "a": 6.627}, "minus_measured": {"volume": 5.68, "a": 0.564}, "volume_above_measured_percent": 30.6}, {"method": "vdW-DF3-opt2", "program": "VASP 6.6.1", "values": {"volume": 19.61, "a": 6.174}, "minus_measured": {"volume": 1.04, "a": 0.111}, "volume_above_measured_percent": 5.6}], "meta-GGAs": [{"method": "LAK", "program": "VASP 6.6.1", "values": {"volume": 20.01, "a": 6.216}, "minus_measured": {"volume": 1.44, "a": 0.153}, "volume_above_measured_percent": 7.7}, {"method": "MS2", "program": "VASP 6.6.1", "values": {"volume": 18.63, "a": 6.069}, "minus_measured": {"volume": 0.06, "a": 0.006}, "volume_above_measured_percent": 0.3}, {"method": "OFR2", "program": "VASP 6.6.1", "values": {"volume": 18.65, "a": 6.072}, "minus_measured": {"volume": 0.08, "a": 0.009}, "volume_above_measured_percent": 0.4}, {"method": "revTPSS", "program": "VASP 6.6.1", "values": {"volume": 18.71, "a": 6.078}, "minus_measured": {"volume": 0.14, "a": 0.015}, "volume_above_measured_percent": 0.7}, {"method": "r²SCAN", "program": "our DFT code", "values": {"volume": 18.91, "a": 6.099}, "minus_measured": {"volume": 0.34, "a": 0.036}, "volume_above_measured_percent": 1.8, "vCPU_hours": 0.052, "longest_run": "Our DFT code, r²SCAN relaxation (3 atoms, 16×16×16 k-mesh, 5 steps): 14 s on 4 vCPUs (Intel Xeon)"}, {"method": "r²SCAN", "program": "VASP 6.6.1", "values": {"volume": 18.94, "a": 6.103}, "minus_measured": {"volume": 0.37, "a": 0.04}, "volume_above_measured_percent": 2.0}, {"method": "r²SCAN+D3", "program": "our DFT code", "values": {"volume": 18.58, "a": 6.064}, "minus_measured": {"volume": 0.01, "a": 0.001}, "volume_above_measured_percent": 0.0, "vCPU_hours": 0.04, "longest_run": "Our DFT code, r²SCAN+D3 relaxation (3 atoms, 16×16×16 k-mesh, 6 steps): 7 s on 4 vCPUs (AMD EPYC)"}, {"method": "r²SCAN+D4", "program": "our DFT code", "values": {"volume": 18.65, "a": 6.071}, "minus_measured": {"volume": 0.08, "a": 0.008}, "volume_above_measured_percent": 0.4, "vCPU_hours": 0.044, "longest_run": "Our DFT code, r²SCAN+D4 relaxation (3 atoms, 16×16×16 k-mesh, 6 steps): 13 s on 4 vCPUs (AMD EPYC)"}, {"method": "r²SCAN+rVV10", "program": "our DFT code", "values": {"volume": 18.63, "a": 6.069}, "minus_measured": {"volume": 0.06, "a": 0.006}, "volume_above_measured_percent": 0.3, "vCPU_hours": 0.054, "longest_run": "Our DFT code, r²SCAN+rVV10 relaxation (3 atoms, 16×16×16 k-mesh, 6 steps): 15 s on 4 vCPUs (AMD EPYC)"}, {"method": "SCAN", "program": "VASP 6.6.1", "values": {"volume": 18.13, "a": 6.014}, "minus_measured": {"volume": -0.44, "a": -0.049}, "volume_above_measured_percent": -2.4}, {"method": "r²SCAN, at 300 K with vibrations", "program": "Our DFT code; the learned potential PET-OMAD; the learned potential PET-MAD; the learned potential PET-OMat", "structure_from": "r²SCAN", "calculation": "quasi-harmonic phonons", "notes": ["Learned potentials only chose its wavevectors and screened its stability."], "values": {"volume": 19.19}, "details": {"volume": "and 18.91 without them"}, "minus_measured": {"volume": 0.62}, "vCPU_hours": 1.6, "longest_run": "Our DFT code, r²SCAN single point (12 atoms, 128 k-points): 43 s on 16 vCPUs (Intel Xeon)"}], "hybrid functionals": [{"method": "B3LYP", "program": "our DFT code", "values": {"volume": 21.02, "a": 6.319}, "minus_measured": {"volume": 2.45, "a": 0.256}, "volume_above_measured_percent": 13.2, "vCPU_hours": 0.53, "longest_run": "Our DFT code, B3LYP relaxation (3 atoms, 7×7×7 k-mesh, 5 steps): 1.8 min on 16 vCPUs (AMD EPYC)"}, {"method": "HSE06", "program": "our DFT code", "values": {"volume": 19.23, "a": 6.134}, "minus_measured": {"volume": 0.66, "a": 0.071}, "volume_above_measured_percent": 3.6, "vCPU_hours": 0.35, "longest_run": "Our DFT code, HSE06 relaxation (3 atoms, 7×7×7 k-mesh, 4 steps): 66 s on 16 vCPUs (Intel Xeon)"}, {"method": "HSE06+D3", "program": "our DFT code", "values": {"volume": 17.99, "a": 5.999}, "minus_measured": {"volume": -0.58, "a": -0.064}, "volume_above_measured_percent": -3.1, "vCPU_hours": 0.25, "longest_run": "Our DFT code, HSE06+D3 relaxation (3 atoms, 7×7×7 k-mesh, 4 steps): 45 s on 16 vCPUs (Intel Xeon)"}, {"method": "HSEsol", "program": "our DFT code", "values": {"volume": 18.41, "a": 6.046}, "minus_measured": {"volume": -0.16, "a": -0.017}, "volume_above_measured_percent": -0.9, "vCPU_hours": 0.25, "longest_run": "Our DFT code, HSEsol relaxation (3 atoms, 7×7×7 k-mesh, 4 steps): 44 s on 16 vCPUs (AMD EPYC)"}, {"method": "PBE0", "program": "our DFT code", "values": {"volume": 19.06, "a": 6.115}, "minus_measured": {"volume": 0.49, "a": 0.052}, "volume_above_measured_percent": 2.6, "vCPU_hours": 0.27, "longest_run": "Our DFT code, PBE0 relaxation (3 atoms, 7×7×7 k-mesh, 4 steps): 50 s on 16 vCPUs (Intel Xeon)"}, {"method": "r²SCAN0", "program": "our DFT code", "values": {"volume": 18.3, "a": 6.033}, "minus_measured": {"volume": -0.27, "a": -0.03}, "volume_above_measured_percent": -1.5, "vCPU_hours": 0.27, "longest_run": "Our DFT code, r²SCAN0 relaxation (3 atoms, 7×7×7 k-mesh, 5 steps): 49 s on 16 vCPUs (AMD EPYC)"}, {"method": "r²SCANh", "program": "our DFT code", "values": {"volume": 18.64, "a": 6.07}, "minus_measured": {"volume": 0.07, "a": 0.007}, "volume_above_measured_percent": 0.3, "vCPU_hours": 0.24, "longest_run": "Our DFT code, r²SCANh relaxation (3 atoms, 7×7×7 k-mesh, 5 steps): 42 s on 16 vCPUs (AMD EPYC)"}]}, "without_a_value": [{"methods": ["AFQMC on the volume, on r²SCAN in our DFT code"], "why": "Our set-up doesn't run it: As it's set up here, AFQMC walks closed shells at one k-point, so it takes only an insulator without moments, and this crystal isn't one."}]}